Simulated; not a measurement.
{"formula": "CuZn", "space_group": "Pm-3m", "property": "cell", "units": {"volume": "Å³ per atom", "a": "Å"}, "notes": ["The measured volume is a single paper's, mostly at room temperature, and other papers' can differ from it by 1 or 2%.", "A calculated cell leaves out zero-point and thermal expansion, unless its method names them.", "The starting structure is a measured one from the Crystallography Open Database, with 2 atoms in the primitive cell.", "A method without structure_from relaxed the crystal itself. Its time sums all of its runs on this crystal, with any search of magnetic orders. A method with structure_from starts from that ground state, whose runs its time leaves out, and so does one with relaxed_again_from, which then relaxes the crystal by its own method. Runs on elements and free atoms, which many crystals share, are mostly left out too. Machines differ, so like runs' times can differ severalfold. K-points are counted before symmetry."], "measured": [{"quantity": "volume", "value": 12.77, "conditions": "at an unlisted temperature", "source": "Wyckoff, Crystal Structures, volume 1, 1963; COD 9008814"}, {"quantity": "a", "value": 2.945, "conditions": "at an unlisted temperature", "source": "Wyckoff, Crystal Structures, volume 1, 1963; COD 9008814"}], "calculated": {"the local density approximation": [{"method": "LDA", "program": "our DFT code", "values": {"volume": 11.81, "a": 2.87}, "minus_measured": {"volume": -0.96, "a": -0.075}, "volume_above_measured_percent": -7.5, "vCPU_hours": 0.024, "longest_run": "Our DFT code, LDA relaxation (2 atoms, 8,192 k-points, 4 steps): 6 s on 4 vCPUs (AMD EPYC)"}], "GGAs": [{"method": "AM05", "program": "VASP 6.6.1", "values": {"volume": 12.3, "a": 2.908}, "minus_measured": {"volume": -0.47, "a": -0.037}, "volume_above_measured_percent": -3.7}, {"method": "BLYP", "program": "our DFT code", "values": {"volume": 13.89, "a": 3.029}, "minus_measured": {"volume": 1.12, "a": 0.084}, "volume_above_measured_percent": 8.8, "vCPU_hours": 0.028, "longest_run": "Our DFT code, BLYP relaxation (2 atoms, 8,788 k-points, 4 steps): 7 s on 4 vCPUs (AMD EPYC)"}, {"method": "PBE", "program": "our DFT code", "values": {"volume": 13.02, "a": 2.964}, "minus_measured": {"volume": 0.25, "a": 0.019}, "volume_above_measured_percent": 1.9, "vCPU_hours": 0.048, "longest_run": "Our DFT code, PBE relaxation (2 atoms, 8,788 k-points, 4 steps): 17 s on 4 vCPUs (Intel Xeon)"}, {"method": "PBEsol", "program": "our DFT code", "values": {"volume": 12.3, "a": 2.908}, "minus_measured": {"volume": -0.47, "a": -0.037}, "volume_above_measured_percent": -3.7, "vCPU_hours": 0.021, "longest_run": "Our DFT code, PBEsol relaxation (2 atoms, 8,788 k-points, 4 steps): 6 s on 4 vCPUs (AMD EPYC)"}, {"method": "revPBE", "program": "our DFT code", "values": {"volume": 13.37, "a": 2.991}, "minus_measured": {"volume": 0.6, "a": 0.046}, "volume_above_measured_percent": 4.7, "vCPU_hours": 0.027, "longest_run": "Our DFT code, revPBE relaxation (2 atoms, 3,456 k-points, 7 steps): 6 s on 4 vCPUs (AMD EPYC)"}, {"method": "RPBE", "program": "our DFT code", "values": {"volume": 13.51, "a": 3.001}, "minus_measured": {"volume": 0.74, "a": 0.056}, "volume_above_measured_percent": 5.8, "vCPU_hours": 0.041, "longest_run": "Our DFT code, RPBE relaxation (2 atoms, 3,456 k-points, 7 steps): 18 s on 4 vCPUs (Intel Xeon)"}], "GGAs with dispersion forces": [{"method": "BEEF-vdW", "program": "VASP 6.6.1", "values": {"volume": 13.4, "a": 2.993}, "minus_measured": {"volume": 0.63, "a": 0.048}, "volume_above_measured_percent": 4.9}, {"method": "optB86b-vdW", "program": "VASP 6.6.1", "values": {"volume": 12.67, "a": 2.937}, "minus_measured": {"volume": -0.1, "a": -0.008}, "volume_above_measured_percent": -0.8}, {"method": "optB88-vdW", "program": "VASP 6.6.1", "values": {"volume": 12.98, "a": 2.961}, "minus_measured": {"volume": 0.21, "a": 0.016}, "volume_above_measured_percent": 1.7}, {"method": "PBE+D3", "program": "our DFT code", "values": {"volume": 12.33, "a": 2.91}, "minus_measured": {"volume": -0.44, "a": -0.035}, "volume_above_measured_percent": -3.5, "vCPU_hours": 0.039, "longest_run": "Our DFT code, PBE+D3 relaxation (2 atoms, 8,788 k-points, 4 steps): 17 s on 4 vCPUs (Intel Xeon)"}, {"method": "rev-vdW-DF2", "program": "VASP 6.6.1", "values": {"volume": 12.75, "a": 2.944}, "minus_measured": {"volume": -0.02, "a": -0.001}, "volume_above_measured_percent": -0.1}, {"method": "revPBE+D3", "program": "our DFT code", "values": {"volume": 12.01, "a": 2.885}, "minus_measured": {"volume": -0.76, "a": -0.06}, "volume_above_measured_percent": -6.0, "vCPU_hours": 0.023, "longest_run": "Our DFT code, revPBE+D3 relaxation (2 atoms, 8,788 k-points, 3 steps): 5 s on 4 vCPUs (AMD EPYC)"}, {"method": "rVV10", "program": "VASP 6.6.1", "values": {"volume": 13.21, "a": 2.978}, "minus_measured": {"volume": 0.44, "a": 0.033}, "volume_above_measured_percent": 3.4}, {"method": "vdW-DF-cx", "program": "VASP 6.6.1", "values": {"volume": 12.45, "a": 2.92}, "minus_measured": {"volume": -0.32, "a": -0.025}, "volume_above_measured_percent": -2.5}, {"method": "vdW-DF2", "program": "VASP 6.6.1", "values": {"volume": 14.46, "a": 3.07}, "minus_measured": {"volume": 1.69, "a": 0.125}, "volume_above_measured_percent": 13.2}, {"method": "vdW-DF3-opt2", "program": "VASP 6.6.1", "values": {"volume": 12.69, "a": 2.939}, "minus_measured": {"volume": -0.08, "a": -0.006}, "volume_above_measured_percent": -0.6}], "meta-GGAs": [{"method": "LAK", "program": "VASP 6.6.1", "values": {"volume": 13.2, "a": 2.978}, "minus_measured": {"volume": 0.43, "a": 0.033}, "volume_above_measured_percent": 3.3}, {"method": "MS2", "program": "VASP 6.6.1", "values": {"volume": 12.21, "a": 2.901}, "minus_measured": {"volume": -0.56, "a": -0.044}, "volume_above_measured_percent": -4.4}, {"method": "OFR2", "program": "VASP 6.6.1", "values": {"volume": 12.23, "a": 2.903}, "minus_measured": {"volume": -0.54, "a": -0.042}, "volume_above_measured_percent": -4.2}, {"method": "revTPSS", "program": "VASP 6.6.1", "values": {"volume": 12.21, "a": 2.901}, "minus_measured": {"volume": -0.56, "a": -0.044}, "volume_above_measured_percent": -4.4}, {"method": "r²SCAN", "program": "our DFT code", "values": {"volume": 12.43, "a": 2.919}, "minus_measured": {"volume": -0.34, "a": -0.026}, "volume_above_measured_percent": -2.6, "vCPU_hours": 0.047, "longest_run": "Our DFT code, r²SCAN relaxation (2 atoms, 8,788 k-points, 4 steps): 10 s on 4 vCPUs (AMD EPYC)"}, {"method": "r²SCAN", "program": "VASP 6.6.1", "values": {"volume": 12.44, "a": 2.919}, "minus_measured": {"volume": -0.33, "a": -0.026}, "volume_above_measured_percent": -2.6}, {"method": "r²SCAN+D3", "program": "our DFT code", "values": {"volume": 12.14, "a": 2.896}, "minus_measured": {"volume": -0.63, "a": -0.049}, "volume_above_measured_percent": -4.9, "vCPU_hours": 0.057, "longest_run": "Our DFT code, r²SCAN+D3 relaxation (2 atoms, 3,456 k-points, 5 steps): 20 s on 4 vCPUs (Intel Xeon)"}, {"method": "r²SCAN+D4", "program": "our DFT code", "values": {"volume": 12.27, "a": 2.906}, "minus_measured": {"volume": -0.5, "a": -0.039}, "volume_above_measured_percent": -3.9, "vCPU_hours": 0.037, "longest_run": "Our DFT code, r²SCAN+D4 relaxation (2 atoms, 8,788 k-points, 4 steps): 9 s on 4 vCPUs (AMD EPYC)"}, {"method": "r²SCAN+rVV10", "program": "our DFT code", "values": {"volume": 12.27, "a": 2.906}, "minus_measured": {"volume": -0.5, "a": -0.039}, "volume_above_measured_percent": -3.9, "vCPU_hours": 0.036, "longest_run": "Our DFT code, r²SCAN+rVV10 relaxation (2 atoms, 8,788 k-points, 4 steps): 9 s on 4 vCPUs (AMD EPYC 9R45)"}, {"method": "SCAN", "program": "VASP 6.6.1", "values": {"volume": 12.22, "a": 2.902}, "minus_measured": {"volume": -0.55, "a": -0.043}, "volume_above_measured_percent": -4.3}, {"method": "r²SCAN, at 300 K with vibrations", "program": "Our DFT code; the learned potential PET-OMAD; the learned potential PET-MAD; the learned potential PET-OMat", "structure_from": "r²SCAN", "calculation": "quasi-harmonic phonons", "notes": ["Learned potentials only chose its wavevectors and screened its stability."], "values": {"volume": 12.66}, "details": {"volume": "and 12.43 without them"}, "minus_measured": {"volume": -0.11}, "vCPU_hours": 2.7, "longest_run": "Our DFT code, r²SCAN single point (12 atoms, 180 k-points): 2.0 min on 4 vCPUs (Intel Xeon)"}], "hybrid functionals": [{"method": "B3LYP", "program": "our DFT code", "values": {"volume": 13.63, "a": 3.009}, "minus_measured": {"volume": 0.86, "a": 0.064}, "volume_above_measured_percent": 6.7, "vCPU_hours": 0.8, "longest_run": "Our DFT code, B3LYP relaxation (2 atoms, 2,048 k-points, 7 steps): 2.8 min on 16 vCPUs (AMD EPYC)"}, {"method": "HSE06", "program": "our DFT code", "values": {"volume": 13.0, "a": 2.962}, "minus_measured": {"volume": 0.23, "a": 0.017}, "volume_above_measured_percent": 1.8, "vCPU_hours": 0.57, "longest_run": "Our DFT code, HSE06 relaxation (2 atoms, 2,048 k-points, 5 steps): 2.0 min on 16 vCPUs (AMD EPYC)"}, {"method": "HSE06+D3", "program": "our DFT code", "values": {"volume": 12.15, "a": 2.896}, "minus_measured": {"volume": -0.62, "a": -0.049}, "volume_above_measured_percent": -4.9, "vCPU_hours": 1.3, "longest_run": "Our DFT code, HSE06+D3 relaxation (2 atoms, 2,048 k-points, 4 steps): 4.8 min on 16 vCPUs (Intel Xeon)"}, {"method": "HSEsol", "program": "our DFT code", "values": {"volume": 12.46, "a": 2.921}, "minus_measured": {"volume": -0.31, "a": -0.024}, "volume_above_measured_percent": -2.4, "vCPU_hours": 0.72, "longest_run": "Our DFT code, HSEsol relaxation (2 atoms, 2,048 k-points, 4 steps): 2.5 min on 16 vCPUs (Intel Xeon)"}, {"method": "PBE0", "program": "our DFT code", "values": {"volume": 12.95, "a": 2.959}, "minus_measured": {"volume": 0.18, "a": 0.014}, "volume_above_measured_percent": 1.4, "vCPU_hours": 0.7, "longest_run": "Our DFT code, PBE0 relaxation (2 atoms, 2,048 k-points, 5 steps): 2.5 min on 16 vCPUs (AMD EPYC)"}, {"method": "r²SCAN0", "program": "our DFT code", "values": {"volume": 12.6, "a": 2.931}, "minus_measured": {"volume": -0.17, "a": -0.014}, "volume_above_measured_percent": -1.4, "vCPU_hours": 0.47, "longest_run": "Our DFT code, r²SCAN0 relaxation (2 atoms, 2,048 k-points, 4 steps): 94 s on 16 vCPUs (AMD EPYC)"}, {"method": "r²SCANh", "program": "our DFT code", "values": {"volume": 12.48, "a": 2.923}, "minus_measured": {"volume": -0.29, "a": -0.022}, "volume_above_measured_percent": -2.2, "vCPU_hours": 0.46, "longest_run": "Our DFT code, r²SCANh relaxation (2 atoms, 2,048 k-points, 4 steps): 93 s on 16 vCPUs (AMD EPYC)"}]}, "without_a_value": [{"methods": ["AFQMC on the volume, on r²SCAN in our DFT code"], "why": "Our set-up doesn't run it: As it's set up here, AFQMC walks closed shells at one k-point, so it takes only an insulator without moments, and this crystal isn't one."}]}